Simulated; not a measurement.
{"formula": "SrO", "space_group": "Fm-3m", "property": "thermal expansion", "units": {"linear thermal expansion": "10⁻⁶/K"}, "notes": ["The starting structure is a measured one from the Crystallography Open Database, with 2 atoms in the primitive cell.", "A method without structure_from relaxed the crystal itself. Its time sums all of its runs on this crystal, with any search of magnetic orders. A method with structure_from starts from that ground state, whose runs its time leaves out, and so does one with relaxed_again_from, which then relaxes the crystal by its own method. Runs on elements and free atoms, which many crystals share, are mostly left out too. Machines differ, so like runs' times can differ severalfold. K-points are counted before symmetry."], "notes_on_several_methods": [{"methods": "all", "note": "This first-order formula was chosen here over the full quasi-harmonic one because it matched measured expansions better, and this crystal may have been among those compared."}], "measured": [{"quantity": "linear thermal expansion", "value": 13.7, "conditions": "at room temperature", "source": "quoted by Schick et al., arXiv:1701.03966, 2017"}], "calculated": {"learned potentials": [{"method": "PET-MAD, quasi-harmonic to first order, on a structure that the potential relaxed and DFT didn't, at 300 K", "program": "the learned potential PET-MAD", "relaxed_again_from": "r²SCAN", "calculation": "quasi-harmonic phonons in a learned potential", "values": {"linear thermal expansion": 12.0}, "minus_measured": {"linear thermal expansion": -1.7}, "vCPU_hours": 0.052, "longest_run": "The learned potential PET-MAD, relaxation, and quasi-harmonic phonons in supercells (2-atom unit cell): 33 s on 4 vCPUs (AMD EPYC)"}, {"method": "PET-OMAD, quasi-harmonic to first order, on a structure that the potential relaxed and DFT didn't, at 300 K", "program": "the learned potential PET-OMAD", "relaxed_again_from": "r²SCAN", "calculation": "quasi-harmonic phonons in a learned potential", "values": {"linear thermal expansion": 13.6}, "minus_measured": {"linear thermal expansion": -0.1}, "vCPU_hours": 0.036, "longest_run": "The learned potential PET-OMAD, relaxation, and quasi-harmonic phonons in supercells (2-atom unit cell): 26 s on 4 vCPUs (AMD EPYC)"}, {"method": "PET-OMat, quasi-harmonic to first order, on a structure that the potential relaxed and DFT didn't, at 300 K", "program": "the learned potential PET-OMat", "relaxed_again_from": "r²SCAN", "calculation": "quasi-harmonic phonons in a learned potential", "values": {"linear thermal expansion": 14.7}, "minus_measured": {"linear thermal expansion": 1.0}, "vCPU_hours": 0.039, "longest_run": "The learned potential PET-OMat, relaxation, and quasi-harmonic phonons in supercells (2-atom unit cell): 25 s on 4 vCPUs (AMD EPYC)"}], "GGAs": [{"method": "PBEsol, quasi-harmonic to first order, at 300 K, on the crystal relaxed again in that", "program": "The DFT code; the learned potential PET-OMAD; the learned potential PET-MAD; the learned potential PET-OMat", "relaxed_again_from": "r²SCAN", "calculation": "quasi-harmonic phonons", "notes": ["Learned potentials only chose its wavevectors and screened its stability."], "values": {"linear thermal expansion": 13.2}, "minus_measured": {"linear thermal expansion": -0.5}, "vCPU_hours": 0.21, "longest_run": "PBEsol single point (8 atoms, 120 k-points): 11 s on 4 vCPUs (Intel Xeon)"}], "meta-GGAs": [{"method": "r²SCAN, quasi-harmonic to first order, at 300 K", "program": "The DFT code; the learned potential PET-OMAD; the learned potential PET-MAD; the learned potential PET-OMat", "structure_from": "r²SCAN", "calculation": "quasi-harmonic phonons", "notes": ["Learned potentials only chose its wavevectors and screened its stability."], "values": {"linear thermal expansion": 12.4}, "minus_measured": {"linear thermal expansion": -1.3}, "vCPU_hours": 0.27, "longest_run": "r²SCAN single point (8 atoms, 80 k-points): 16 s on 4 vCPUs (Intel Xeon)"}]}}